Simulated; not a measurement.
{"formula": "Mg2Ge", "space_group": "Fm-3m", "property": "slope of the gap with temperature", "units": {"slope of the gap with temperature": "meV/K"}, "notes": ["The starting structure is a measured one from the Crystallography Open Database, with 3 atoms in the primitive cell.", "A method without structure_from relaxed the crystal itself. Its time sums all of its runs on this crystal, with any search of magnetic orders. A method with structure_from starts from that ground state, whose runs its time leaves out, and so does one with relaxed_again_from, which then relaxes the crystal by its own method. Runs on elements and free atoms, which many crystals share, are mostly left out too. Machines differ, so like runs' times can differ severalfold. K-points are counted before symmetry."], "measured": [{"quantity": "slope of the gap with temperature", "value": -0.18, "conditions": "at the higher temperatures up to 300 K, by optical absorption, on a single crystal", "source": "Lott and Lynch, Physical Review, 1966"}], "calculated": {"with the shift by vibrations": [{"method": "r²SCAN's harmonic phonons, and in part a learned potential's expansion of a structure that it relaxed and DFT didn't", "program": "VASP 6.6.1; our DFT code; the learned potential PET-OMAD; the learned potential PET-MAD", "structure_from": "r²SCAN", "calculation": "the gap with temperature", "values": {"slope of the gap with temperature": -0.132}, "minus_measured": {"slope of the gap with temperature": 0.048}, "vCPU_hours": 5.3, "longest_run": "VASP, r²SCAN Allen–Heine–Cardona gap renormalisation with its ground state and finite-displacement supercells (48 atoms, 1 k-point, 28×28×28 interpolated q-mesh of the 3-atom cell): 19 min on 16 vCPUs (Intel Xeon)"}]}}